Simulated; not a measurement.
{"formula": "CrF3", "space_group": "R-3c", "property": "magnetic order and moments", "units": {}, "notes": ["A real order can be non-collinear, or repeat over a longer distance than any of the few arrangements that are calculated.", "A calculated order is given here only by its sort, so an antiferromagnetic one may have another pattern than the measured one.", "The measured volume is a single paper's, mostly at room temperature, and other papers' can differ from it by 1 or 2%.", "The starting structure is a measured one from the Crystallography Open Database, with 8 atoms in the primitive cell.", "The ground states with a U are in r²SCAN+U (U = 1 eV on Cr) and PBE+U (U = 2.8 eV on Cr).", "Each ground state has the lowest of a few collinear magnetic orders, which needn't be the real crystal's.", "A method without structure_from relaxed the crystal itself. Its time sums all of its runs on this crystal, with any search of magnetic orders. A method with structure_from starts from that ground state, whose runs its time leaves out, and so does one with relaxed_again_from, which then relaxes the crystal by its own method. Runs on elements and free atoms, which many crystals share, are mostly left out too. Machines differ, so like runs' times can differ severalfold. K-points are counted before symmetry."], "caution": "Some of these results are doubtful; see the notes after them.", "measured": [{"quantity": "magnetic order", "value": "antiferromagnetic", "conditions": "in a G-type pattern, by neutron diffraction", "source": "Wollan et al., Physical Review, 1958"}], "calculated": {"the local density approximation": [{"method": "LDA, among collinear orders", "program": "our DFT code", "values": {"magnetic order": "antiferromagnetic"}, "volume_above_measured_percent": -8.4, "vCPU_hours": 0.12, "longest_run": "Our DFT code, LDA single point (16 atoms, 32 k-points, spin-polarised, light settings): 10 s on 4 vCPUs (Intel Xeon)"}], "GGAs": [{"method": "AM05, among collinear orders", "program": "VASP 6.6.1", "values": {"magnetic order": "antiferromagnetic"}, "volume_above_measured_percent": 3.4}, {"method": "BLYP, among collinear orders", "program": "our DFT code", "values": {"magnetic order": "antiferromagnetic"}, "volume_above_measured_percent": 11.0, "vCPU_hours": 0.12, "longest_run": "Our DFT code, BLYP single point (16 atoms, 32 k-points, spin-polarised, light settings): 12 s on 4 vCPUs (Intel Xeon)"}, {"method": "PBE, among collinear orders", "program": "VASP 6.6.1", "values": {"magnetic order": "antiferromagnetic"}, "volume_above_measured_percent": 6.0}, {"method": "PBE, among collinear orders", "program": "our DFT code", "values": {"magnetic order": "antiferromagnetic"}, "volume_above_measured_percent": 5.9, "vCPU_hours": 0.14, "longest_run": "Our DFT code, PBE single point (32 atoms, 16 k-points, spin-polarised, light settings): 16 s on 4 vCPUs (Intel Xeon)"}, {"method": "PBEsol, among collinear orders", "program": "our DFT code", "values": {"magnetic order": "antiferromagnetic"}, "volume_above_measured_percent": -0.7, "vCPU_hours": 0.15, "longest_run": "Our DFT code, PBEsol single point (8 atoms, 432 k-points, spin-polarised): 11 s on 4 vCPUs (Intel Xeon)"}, {"method": "PBEsol, among collinear orders", "program": "VASP 6.6.1", "values": {"magnetic order": "antiferromagnetic"}, "volume_above_measured_percent": -0.9}, {"method": "revPBE, among collinear orders", "program": "our DFT code", "values": {"magnetic order": "antiferromagnetic"}, "volume_above_measured_percent": 11.8, "vCPU_hours": 0.13, "longest_run": "Our DFT code, revPBE single point (16 atoms, 32 k-points, spin-polarised, light settings): 9 s on 4 vCPUs (Intel Xeon)"}, {"method": "RPBE, among collinear orders", "program": "our DFT code", "values": {"magnetic order": "antiferromagnetic"}, "volume_above_measured_percent": 12.8, "vCPU_hours": 0.11, "longest_run": "Our DFT code, RPBE relaxation (8 atoms, 108 k-points, spin-polarised, 7 steps): 7 s on 4 vCPUs (AMD EPYC)"}], "GGAs with dispersion forces": [{"method": "BEEF-vdW, among collinear orders", "program": "VASP 6.6.1", "caution": "Some of these results are doubtful; see the notes after them.", "values": {"magnetic order": "antiferromagnetic"}, "volume_above_measured_percent": 6.0, "notes_on_the_results": {"notes": ["The order that is lowest in the list has no final run to set against this one, so the pattern of the opposed spins is in doubt."]}}, {"method": "optB86b-vdW, among collinear orders", "program": "VASP 6.6.1", "caution": "Some of these results are doubtful; see the notes after them.", "values": {"magnetic order": "antiferromagnetic"}, "volume_above_measured_percent": -2.7, "notes_on_the_results": {"notes": ["The order that is lowest in the list has no final run to set against this one, so the pattern of the opposed spins is in doubt."]}}, {"method": "optB88-vdW, among collinear orders", "program": "VASP 6.6.1", "values": {"magnetic order": "antiferromagnetic"}, "volume_above_measured_percent": -2.0}, {"method": "PBE+D3, among collinear orders", "program": "our DFT code", "caution": "Some of these results are doubtful; see the notes after them.", "values": {"magnetic order": "antiferromagnetic"}, "volume_above_measured_percent": -0.1, "vCPU_hours": 0.14, "longest_run": "Our DFT code, PBE+D3 single point (16 atoms, 32 k-points, spin-polarised, light settings): 9 s on 4 vCPUs (Intel Xeon)"}, {"method": "rev-vdW-DF2, among collinear orders", "program": "VASP 6.6.1", "values": {"magnetic order": "antiferromagnetic"}, "volume_above_measured_percent": -1.4}, {"method": "rVV10, among collinear orders", "program": "VASP 6.6.1", "values": {"magnetic order": "antiferromagnetic"}, "volume_above_measured_percent": -0.9}, {"method": "vdW-DF-cx, among collinear orders", "program": "VASP 6.6.1", "qualified_as": {"magnetic order": "undecided"}, "values": {"magnetic order": "ferromagnetic"}, "volume_above_measured_percent": -2.9}, {"method": "vdW-DF2, among collinear orders", "program": "VASP 6.6.1", "values": {"magnetic order": "antiferromagnetic"}, "volume_above_measured_percent": 5.2}, {"method": "vdW-DF3-opt2, among collinear orders", "program": "VASP 6.6.1", "values": {"magnetic order": "antiferromagnetic"}, "volume_above_measured_percent": -2.7}], "meta-GGAs": [{"method": "LAK, among collinear orders", "program": "VASP 6.6.1", "values": {"magnetic order": "antiferromagnetic"}, "volume_above_measured_percent": -1.4}, {"method": "MS2, among collinear orders", "program": "VASP 6.6.1", "values": {"magnetic order": "antiferromagnetic"}, "volume_above_measured_percent": 0.6}, {"method": "OFR2, among collinear orders", "program": "VASP 6.6.1", "caution": "Some of these results are doubtful; see the notes after them.", "values": {"magnetic order": "antiferromagnetic"}, "volume_above_measured_percent": -3.7, "notes_on_the_results": {"notes": ["The order that is lowest in the list has no final run to set against this one, so the pattern of the opposed spins is in doubt."]}}, {"method": "revTPSS, among collinear orders", "program": "VASP 6.6.1", "values": {"magnetic order": "antiferromagnetic"}, "volume_above_measured_percent": 3.7}, {"method": "r²SCAN+D3, among collinear orders", "program": "our DFT code", "caution": "Some of these results are doubtful; see the notes after them.", "values": {"magnetic order": "antiferromagnetic"}, "volume_above_measured_percent": -1.7, "vCPU_hours": 0.14, "longest_run": "Our DFT code, r²SCAN+D3 single point (16 atoms, 32 k-points, spin-polarised, light settings): 12 s on 4 vCPUs (Intel Xeon)"}, {"method": "r²SCAN+D4, among collinear orders", "program": "our DFT code", "values": {"magnetic order": "antiferromagnetic"}, "volume_above_measured_percent": -3.3, "vCPU_hours": 0.13, "longest_run": "Our DFT code, r²SCAN+D4 relaxation (8 atoms, 108 k-points, spin-polarised, 7 steps): 10 s on 4 vCPUs (AMD EPYC)"}, {"method": "r²SCAN+rVV10, among collinear orders", "program": "our DFT code", "values": {"magnetic order": "antiferromagnetic"}, "volume_above_measured_percent": -4.9, "vCPU_hours": 0.19, "longest_run": "Our DFT code, r²SCAN+rVV10 single point (8 atoms, 432 k-points, spin-polarised): 13 s on 4 vCPUs (Intel Xeon)"}, {"method": "r²SCAN, among collinear orders", "program": "our DFT code", "values": {"magnetic order": "antiferromagnetic"}, "volume_above_measured_percent": -1.3, "vCPU_hours": 0.26, "longest_run": "Our DFT code, r²SCAN single point with band energies (8 atoms, 432 k-points, bands at 146 k-points, spin-polarised): 19 s on 16 vCPUs (Intel Xeon)"}, {"method": "r²SCAN, among collinear orders", "program": "VASP 6.6.1", "values": {"magnetic order": "antiferromagnetic"}, "volume_above_measured_percent": -0.9}, {"method": "r²SCAN, among collinear orders", "program": "ABINIT 10.8.3", "values": {"magnetic order": "antiferromagnetic"}, "volume_above_measured_percent": -2.3}, {"method": "r²SCAN-L, among collinear orders", "program": "VASP 6.6.1", "values": {"magnetic order": "antiferromagnetic"}, "volume_above_measured_percent": -0.3}, {"method": "SCAN, among collinear orders", "program": "VASP 6.6.1", "values": {"magnetic order": "antiferromagnetic"}, "volume_above_measured_percent": -2.6}], "functionals with a Hubbard U": [{"method": "PBE+U, among collinear orders", "program": "our DFT code", "values": {"magnetic order": "antiferromagnetic"}, "volume_above_measured_percent": 4.8, "vCPU_hours": 0.23, "longest_run": "Our DFT code, PBE+U single point (16 atoms, 256 k-points, spin-polarised): 13 s on 16 vCPUs (AMD EPYC)"}, {"method": "r²SCAN+U, among collinear orders", "program": "our DFT code", "values": {"magnetic order": "antiferromagnetic"}, "volume_above_measured_percent": -2.2, "vCPU_hours": 0.21, "longest_run": "Our DFT code, r²SCAN+U relaxation (8 atoms, 108 k-points, spin-polarised, 7 steps): 13 s on 4 vCPUs (AMD EPYC)"}], "hybrid functionals": [{"method": "B3LYP, among a few collinear orders from r²SCAN's search", "program": "our DFT code", "values": {"magnetic order": "antiferromagnetic"}, "volume_above_measured_percent": 8.9, "vCPU_hours": 0.66, "longest_run": "Our DFT code, B3LYP relaxation (8 atoms, 50 k-points, spin-polarised, 7 steps): 27 s on 16 vCPUs (AMD EPYC)"}, {"method": "HSE06+D3, among a few collinear orders from r²SCAN's search", "program": "our DFT code", "caution": "Some of these results are doubtful; see the notes after them.", "values": {"magnetic order": "antiferromagnetic"}, "volume_above_measured_percent": 0.1, "vCPU_hours": 1.0, "longest_run": "Our DFT code, HSE06+D3 relaxation (8 atoms, 50 k-points, spin-polarised, 10 steps): 40 s on 16 vCPUs (AMD EPYC)"}, {"method": "HSE06, among a few collinear orders from r²SCAN's search", "program": "our DFT code", "values": {"magnetic order": "antiferromagnetic"}, "volume_above_measured_percent": 5.1, "vCPU_hours": 0.98, "longest_run": "Our DFT code, HSE06 relaxation (8 atoms, 50 k-points, spin-polarised, 7 steps): 76 s on 16 vCPUs (Intel Xeon)"}, {"method": "HSEsol, among a few collinear orders from r²SCAN's search", "program": "our DFT code", "values": {"magnetic order": "antiferromagnetic"}, "volume_above_measured_percent": 0.0, "vCPU_hours": 2.4, "longest_run": "Our DFT code, HSEsol relaxation (8 atoms, 50 k-points, spin-polarised, 6 steps): 3.5 min on 16 vCPUs (Intel Xeon)"}, {"method": "PBE0, among a few collinear orders from r²SCAN's search", "program": "our DFT code", "values": {"magnetic order": "antiferromagnetic"}, "volume_above_measured_percent": 4.9, "vCPU_hours": 0.8, "longest_run": "Our DFT code, PBE0 single point (8 atoms, 50 k-points, spin-polarised): 41 s on 16 vCPUs (Intel Xeon)"}, {"method": "r²SCAN0, among a few collinear orders from r²SCAN's search", "program": "our DFT code", "values": {"magnetic order": "antiferromagnetic"}, "volume_above_measured_percent": -0.2, "vCPU_hours": 1.0, "longest_run": "Our DFT code, r²SCAN0 relaxation (8 atoms, 50 k-points, spin-polarised, 8 steps): 77 s on 16 vCPUs (Intel Xeon)"}, {"method": "r²SCANh, among a few collinear orders from r²SCAN's search", "program": "our DFT code", "values": {"magnetic order": "antiferromagnetic"}, "volume_above_measured_percent": -1.5, "vCPU_hours": 0.7, "longest_run": "Our DFT code, r²SCANh single point (8 atoms, 50 k-points, spin-polarised): 33 s on 16 vCPUs (Intel Xeon)"}]}, "notes_on_the_results": {"notes_on_several_methods": [{"methods": ["PBE+D3, among collinear orders", "revPBE+D3, among collinear orders", "r²SCAN+D3, among collinear orders", "HSE06+D3, among a few collinear orders from r²SCAN's search"], "note": "D3's coefficients change steeply with this crystal's size, which may have given it a false cell, energy, modulus or magnetic order."}]}}